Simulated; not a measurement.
{"formula": "YAuGe", "space_group": "P6_3mc", "property": "Sommerfeld coefficient", "units": {"Sommerfeld coefficient": "mJ/(mol K²)"}, "notes": ["A measured coefficient includes the enhancement of the electrons' mass by phonons and by spin fluctuations.", "The measured volume is a single paper's, mostly at room temperature, and other papers' can differ from it by 1 or 2%.", "A value from a ground state's bands leaves out spin–orbit coupling.", "The starting structure is a measured one from the Crystallography Open Database, with 6 atoms in the primitive cell.", "A method without structure_from relaxed the crystal itself. Its time sums all of its runs on this crystal, with any search of magnetic orders. A method with structure_from starts from that ground state, whose runs its time leaves out, and so does one with relaxed_again_from, which then relaxes the crystal by its own method. Runs on elements and free atoms, which many crystals share, are mostly left out too. Machines differ, so like runs' times can differ severalfold. K-points are counted before symmetry."], "measured": [{"quantity": "Sommerfeld coefficient", "value": 0.659, "conditions": "down to 0.5 K, from the heat capacity, on a single crystal", "source": "Kurumaji et al., arXiv:2501.08973, 2025"}], "calculated": {"the local density approximation": [{"method": "LDA's bands alone, averaged over about 0.1 eV", "program": "our DFT code", "values": {"Sommerfeld coefficient": 1.1}, "minus_measured": {"Sommerfeld coefficient": 0.44}, "volume_above_measured_percent": -3.8, "vCPU_hours": 0.18, "longest_run": "Our DFT code, LDA single point with band energies (6 atoms, 486 k-points, bands at 470 k-points): 41 s on 4 vCPUs (Intel Xeon)"}], "GGAs": [{"method": "BLYP's bands alone, averaged over about 0.1 eV", "program": "our DFT code", "values": {"Sommerfeld coefficient": 0.987}, "minus_measured": {"Sommerfeld coefficient": 0.328}, "volume_above_measured_percent": 9.9, "vCPU_hours": 0.2, "longest_run": "Our DFT code, BLYP single point with band energies (6 atoms, 486 k-points, bands at 471 k-points): 39 s on 4 vCPUs (Intel Xeon)"}, {"method": "PBE's bands alone, averaged over about 0.1 eV", "program": "our DFT code", "values": {"Sommerfeld coefficient": 1.04}, "minus_measured": {"Sommerfeld coefficient": 0.38}, "volume_above_measured_percent": 3.5, "vCPU_hours": 0.19, "longest_run": "Our DFT code, PBE single point with band energies (6 atoms, 486 k-points, bands at 470 k-points): 44 s on 4 vCPUs (Intel Xeon)"}, {"method": "PBEsol's bands alone, averaged over about 0.1 eV", "program": "our DFT code", "values": {"Sommerfeld coefficient": 1.08}, "minus_measured": {"Sommerfeld coefficient": 0.42}, "volume_above_measured_percent": -1.1, "vCPU_hours": 0.18, "longest_run": "Our DFT code, PBEsol single point with band energies (6 atoms, 486 k-points, bands at 470 k-points): 39 s on 4 vCPUs (Intel Xeon)"}, {"method": "revPBE's bands alone, averaged over about 0.1 eV", "program": "our DFT code", "values": {"Sommerfeld coefficient": 1.04}, "minus_measured": {"Sommerfeld coefficient": 0.38}, "volume_above_measured_percent": 5.5, "vCPU_hours": 0.18, "longest_run": "Our DFT code, revPBE single point with band energies (6 atoms, 486 k-points, bands at 470 k-points): 38 s on 4 vCPUs (Intel Xeon)"}, {"method": "RPBE's bands alone, averaged over about 0.1 eV", "program": "our DFT code", "values": {"Sommerfeld coefficient": 1.05}, "minus_measured": {"Sommerfeld coefficient": 0.39}, "volume_above_measured_percent": 6.3, "vCPU_hours": 0.19, "longest_run": "Our DFT code, RPBE single point with band energies (6 atoms, 486 k-points, bands at 470 k-points): 39 s on 4 vCPUs (Intel Xeon)"}], "GGAs with dispersion forces": [{"method": "BEEF-vdW's bands alone, averaged over about 0.1 eV", "program": "VASP 6.6.1", "values": {"Sommerfeld coefficient": 1.03}, "minus_measured": {"Sommerfeld coefficient": 0.37}, "volume_above_measured_percent": 5.0}, {"method": "optB86b-vdW's bands alone, averaged over about 0.1 eV", "program": "VASP 6.6.1", "values": {"Sommerfeld coefficient": 1.06}, "minus_measured": {"Sommerfeld coefficient": 0.4}, "volume_above_measured_percent": 0.9}, {"method": "PBE+D3's bands alone, averaged over about 0.1 eV", "program": "our DFT code", "values": {"Sommerfeld coefficient": 1.02}, "minus_measured": {"Sommerfeld coefficient": 0.36}, "volume_above_measured_percent": -0.5, "vCPU_hours": 0.18, "longest_run": "Our DFT code, PBE+D3 single point with band energies (6 atoms, 486 k-points, bands at 470 k-points): 35 s on 4 vCPUs (Intel Xeon)"}, {"method": "rev-vdW-DF2's bands alone, averaged over about 0.1 eV", "program": "VASP 6.6.1", "values": {"Sommerfeld coefficient": 1.07}, "minus_measured": {"Sommerfeld coefficient": 0.41}, "volume_above_measured_percent": 1.4}, {"method": "revPBE+D3's bands alone, averaged over about 0.1 eV", "program": "our DFT code", "values": {"Sommerfeld coefficient": 1.01}, "minus_measured": {"Sommerfeld coefficient": 0.35}, "volume_above_measured_percent": -2.1, "vCPU_hours": 0.18, "longest_run": "Our DFT code, revPBE+D3 single point with band energies (6 atoms, 486 k-points, bands at 474 k-points): 42 s on 4 vCPUs (Intel Xeon)"}, {"method": "rVV10's bands alone, averaged over about 0.1 eV", "program": "VASP 6.6.1", "values": {"Sommerfeld coefficient": 1.02}, "minus_measured": {"Sommerfeld coefficient": 0.36}, "volume_above_measured_percent": 5.8}, {"method": "vdW-DF-cx's bands alone, averaged over about 0.1 eV", "program": "VASP 6.6.1", "values": {"Sommerfeld coefficient": 1.08}, "minus_measured": {"Sommerfeld coefficient": 0.42}, "volume_above_measured_percent": -0.6}, {"method": "vdW-DF2's bands alone, averaged over about 0.1 eV", "program": "VASP 6.6.1", "values": {"Sommerfeld coefficient": 0.954}, "minus_measured": {"Sommerfeld coefficient": 0.295}, "volume_above_measured_percent": 13.5}, {"method": "vdW-DF3-opt2's bands alone, averaged over about 0.1 eV", "program": "VASP 6.6.1", "values": {"Sommerfeld coefficient": 1.07}, "minus_measured": {"Sommerfeld coefficient": 0.41}, "volume_above_measured_percent": 0.9}], "meta-GGAs": [{"method": "LAK's bands alone, averaged over about 0.1 eV", "program": "VASP 6.6.1", "values": {"Sommerfeld coefficient": 0.915}, "minus_measured": {"Sommerfeld coefficient": 0.256}, "volume_above_measured_percent": 6.0}, {"method": "MS2's bands alone, averaged over about 0.1 eV", "program": "VASP 6.6.1", "values": {"Sommerfeld coefficient": 1.13}, "minus_measured": {"Sommerfeld coefficient": 0.47}, "volume_above_measured_percent": -0.3}, {"method": "revTPSS's bands alone, averaged over about 0.1 eV", "program": "VASP 6.6.1", "values": {"Sommerfeld coefficient": 1.21}, "minus_measured": {"Sommerfeld coefficient": 0.55}, "volume_above_measured_percent": -0.4}, {"method": "r²SCAN's bands alone, averaged over about 0.1 eV", "program": "our DFT code", "values": {"Sommerfeld coefficient": 0.934}, "minus_measured": {"Sommerfeld coefficient": 0.275}, "volume_above_measured_percent": 2.0, "vCPU_hours": 0.21, "longest_run": "Our DFT code, r²SCAN relaxation (6 atoms, 405 k-points, 6 steps): 20 s on 4 vCPUs (AMD EPYC)"}, {"method": "r²SCAN's bands alone, averaged over about 0.1 eV", "program": "VASP 6.6.1", "values": {"Sommerfeld coefficient": 0.909}, "minus_measured": {"Sommerfeld coefficient": 0.25}, "volume_above_measured_percent": 2.0}, {"method": "r²SCAN+D3's bands alone, averaged over about 0.1 eV", "program": "our DFT code", "values": {"Sommerfeld coefficient": 0.859}, "minus_measured": {"Sommerfeld coefficient": 0.2}, "volume_above_measured_percent": 0.2, "vCPU_hours": 0.21, "longest_run": "Our DFT code, r²SCAN+D3 single point with band energies (6 atoms, 486 k-points, bands at 155 k-points): 34 s on 4 vCPUs (Intel Xeon)"}, {"method": "r²SCAN+D4's bands alone, averaged over about 0.1 eV", "program": "our DFT code", "values": {"Sommerfeld coefficient": 0.891}, "minus_measured": {"Sommerfeld coefficient": 0.232}, "volume_above_measured_percent": 1.0, "vCPU_hours": 0.21, "longest_run": "Our DFT code, r²SCAN+D4 single point with band energies (6 atoms, 486 k-points, bands at 155 k-points): 32 s on 4 vCPUs (Intel Xeon)"}, {"method": "r²SCAN+rVV10's bands alone, averaged over about 0.1 eV", "program": "our DFT code", "values": {"Sommerfeld coefficient": 0.891}, "minus_measured": {"Sommerfeld coefficient": 0.232}, "volume_above_measured_percent": 0.6, "vCPU_hours": 0.23, "longest_run": "Our DFT code, r²SCAN+rVV10 single point with band energies (6 atoms, 486 k-points, bands at 155 k-points): 35 s on 4 vCPUs (Intel Xeon)"}, {"method": "SCAN's bands alone, averaged over about 0.1 eV", "program": "VASP 6.6.1", "values": {"Sommerfeld coefficient": 1.34}, "minus_measured": {"Sommerfeld coefficient": 0.68}, "volume_above_measured_percent": -0.2}]}, "without_a_value": [{"methods": ["AM05 in VASP"], "why": "Our set-up doesn't run it."}, {"methods": ["optB88-vdW in VASP"], "why": "Our set-up doesn't run it."}, {"methods": ["OFR2 in VASP"], "why": "Our set-up doesn't run it."}]}